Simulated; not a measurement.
{"formula": "Sr3Ga3TaSi2O14", "space_group": "P321", "property": "cell", "units": {"volume": "Å³ per atom", "a": "Å", "c": "Å"}, "notes": ["The measured volume is a single paper's, mostly at room temperature, and other papers' can differ from it by 1 or 2%.", "A calculated cell leaves out zero-point and thermal expansion, unless its method names them.", "The starting structure is a measured one from the Crystallography Open Database, with 23 atoms in the primitive cell.", "A method without structure_from relaxed the crystal itself. Its time sums all of its runs on this crystal, with any search of magnetic orders. A method with structure_from starts from that ground state, whose runs its time leaves out, and so does one with relaxed_again_from, which then relaxes the crystal by its own method. Runs on elements and free atoms, which many crystals share, are mostly left out too. Machines differ, so like runs' times can differ severalfold. K-points are counted before symmetry."], "measured": [{"quantity": "volume", "value": 13.15, "conditions": "at an unlisted temperature", "source": "Takeda et al., Materials Research Bulletin 35, 245, 2000; COD 1526739"}, {"quantity": "a", "value": 8.293, "conditions": "at an unlisted temperature", "source": "Takeda et al., Materials Research Bulletin 35, 245, 2000; COD 1526739"}, {"quantity": "c", "value": 5.078, "conditions": "at an unlisted temperature", "source": "Takeda et al., Materials Research Bulletin 35, 245, 2000; COD 1526739"}], "calculated": {"the local density approximation": [{"method": "LDA", "program": "dft", "values": {"volume": 12.64, "a": 8.181, "c": 5.015}, "minus_measured": {"volume": -0.51, "a": -0.112, "c": -0.063}, "volume_above_measured_percent": -3.9, "vCPU_hours": 0.13, "longest_run": "LDA single point (23 atoms, 180 k-points): 24 s on 4 vCPUs (AMD EPYC)"}], "GGAs": [{"method": "BLYP", "program": "dft", "values": {"volume": 14.06, "a": 8.503, "c": 5.165}, "minus_measured": {"volume": 0.91, "a": 0.21, "c": 0.087}, "volume_above_measured_percent": 6.9, "vCPU_hours": 0.16, "longest_run": "BLYP single point (23 atoms, 175 k-points): 25 s on 4 vCPUs (AMD EPYC)"}, {"method": "PBE", "program": "dft", "values": {"volume": 13.64, "a": 8.407, "c": 5.125}, "minus_measured": {"volume": 0.49, "a": 0.114, "c": 0.047}, "volume_above_measured_percent": 3.7, "vCPU_hours": 0.17, "longest_run": "PBE single point (23 atoms, 180 k-points): 47 s on 4 vCPUs (Intel Xeon)"}, {"method": "PBEsol", "program": "dft", "values": {"volume": 13.09, "a": 8.282, "c": 5.068}, "minus_measured": {"volume": -0.06, "a": -0.011, "c": -0.01}, "volume_above_measured_percent": -0.5, "vCPU_hours": 0.17, "longest_run": "PBEsol single point (23 atoms, 36 k-points, spin-polarised): 32 s on 4 vCPUs (Intel Xeon)"}, {"method": "revPBE", "program": "dft", "values": {"volume": 14.0, "a": 8.487, "c": 5.162}, "minus_measured": {"volume": 0.85, "a": 0.194, "c": 0.084}, "volume_above_measured_percent": 6.5, "vCPU_hours": 0.15, "longest_run": "revPBE relaxation (23 atoms, 36 k-points, 8 steps): 26 s on 4 vCPUs (AMD EPYC)"}, {"method": "RPBE", "program": "dft", "values": {"volume": 14.12, "a": 8.514, "c": 5.175}, "minus_measured": {"volume": 0.97, "a": 0.221, "c": 0.097}, "volume_above_measured_percent": 7.4, "vCPU_hours": 0.18, "longest_run": "RPBE relaxation (23 atoms, 36 k-points, 8 steps): 46 s on 4 vCPUs (Intel Xeon)"}], "GGAs with dispersion forces": [{"method": "PBE+D3", "program": "dft", "values": {"volume": 13.32, "a": 8.331, "c": 5.096}, "minus_measured": {"volume": 0.17, "a": 0.038, "c": 0.018}, "volume_above_measured_percent": 1.3, "vCPU_hours": 0.14, "longest_run": "PBE+D3 single point with band energies (23 atoms, 36 k-points, bands at 36 k-points): 26 s on 4 vCPUs (AMD EPYC)"}, {"method": "revPBE+D3", "program": "dft", "values": {"volume": 13.36, "a": 8.338, "c": 5.104}, "minus_measured": {"volume": 0.21, "a": 0.045, "c": 0.026}, "volume_above_measured_percent": 1.6, "vCPU_hours": 0.17, "longest_run": "revPBE+D3 single point (23 atoms, 180 k-points): 46 s on 4 vCPUs (Intel Xeon)"}], "meta-GGAs": [{"method": "r²SCAN", "program": "dft", "values": {"volume": 13.19, "a": 8.306, "c": 5.079}, "minus_measured": {"volume": 0.04, "a": 0.013, "c": 0.001}, "volume_above_measured_percent": 0.3, "vCPU_hours": 0.22, "longest_run": "r²SCAN single point with band energies (23 atoms, 36 k-points, bands at 57 k-points): 47 s on 4 vCPUs (Intel Xeon 6975P-C)"}, {"method": "r²SCAN+D3", "program": "dft", "values": {"volume": 13.05, "a": 8.271, "c": 5.066}, "minus_measured": {"volume": -0.1, "a": -0.022, "c": -0.012}, "volume_above_measured_percent": -0.8, "vCPU_hours": 0.19, "longest_run": "r²SCAN+D3 single point (23 atoms, 180 k-points): 48 s on 4 vCPUs (Intel Xeon)"}, {"method": "r²SCAN+D4", "program": "dft", "values": {"volume": 13.08, "a": 8.277, "c": 5.069}, "minus_measured": {"volume": -0.07, "a": -0.016, "c": -0.009}, "volume_above_measured_percent": -0.6, "vCPU_hours": 0.22, "longest_run": "r²SCAN+D4 single point (23 atoms, 36 k-points, spin-polarised): 40 s on 4 vCPUs (Intel Xeon)"}, {"method": "r²SCAN+rVV10", "program": "dft", "values": {"volume": 13.03, "a": 8.266, "c": 5.066}, "minus_measured": {"volume": -0.12, "a": -0.027, "c": -0.012}, "volume_above_measured_percent": -0.9, "vCPU_hours": 0.32, "longest_run": "r²SCAN+rVV10 single point (23 atoms, 36 k-points, spin-polarised): 24 s on 4 vCPUs (AMD EPYC)"}], "hybrid functionals": [{"method": "B3LYP", "program": "dft", "values": {"volume": 13.63, "a": 8.413, "c": 5.113}, "minus_measured": {"volume": 0.48, "a": 0.12, "c": 0.035}, "volume_above_measured_percent": 3.6, "vCPU_hours": 0.69, "longest_run": "B3LYP relaxation (23 atoms, 9 k-points, 6 steps): 50 s on 16 vCPUs (AMD EPYC)"}, {"method": "HSE06", "program": "dft", "values": {"volume": 13.26, "a": 8.327, "c": 5.079}, "minus_measured": {"volume": 0.11, "a": 0.034, "c": 0.001}, "volume_above_measured_percent": 0.8, "vCPU_hours": 0.8, "longest_run": "HSE06 single point with band energies (23 atoms, 36 k-points, bands at 4 k-points): 74 s on 16 vCPUs (Intel Xeon)"}, {"method": "HSE06+D3", "program": "dft", "values": {"volume": 12.89, "a": 8.235, "c": 5.047}, "minus_measured": {"volume": -0.26, "a": -0.058, "c": -0.031}, "volume_above_measured_percent": -2.0, "vCPU_hours": 0.71, "longest_run": "HSE06 single point with band energies (23 atoms, 36 k-points, bands at 4 k-points): 66 s on 16 vCPUs (AMD EPYC)"}, {"method": "HSEsol", "program": "dft", "values": {"volume": 12.88, "a": 8.241, "c": 5.038}, "minus_measured": {"volume": -0.27, "a": -0.052, "c": -0.04}, "volume_above_measured_percent": -2.0, "vCPU_hours": 1.4, "longest_run": "HSEsol single point with band energies (23 atoms, 36 k-points, bands at 4 k-points): 2.1 min on 16 vCPUs (Intel Xeon)"}, {"method": "PBE0", "program": "dft", "values": {"volume": 13.24, "a": 8.322, "c": 5.077}, "minus_measured": {"volume": 0.09, "a": 0.029, "c": -0.001}, "volume_above_measured_percent": 0.7, "vCPU_hours": 0.59, "longest_run": "r²SCAN single point (23 atoms, 180 k-points): 42 s on 4 vCPUs (Intel Xeon 6975P-C)"}, {"method": "r²SCAN0", "program": "dft", "values": {"volume": 13.01, "a": 8.267, "c": 5.054}, "minus_measured": {"volume": -0.14, "a": -0.026, "c": -0.024}, "volume_above_measured_percent": -1.1, "vCPU_hours": 0.67, "longest_run": "r²SCAN0 single point with band energies (23 atoms, 36 k-points, bands at 5 k-points): 51 s on 16 vCPUs (AMD EPYC)"}, {"method": "r²SCANh", "program": "dft", "values": {"volume": 13.11, "a": 8.289, "c": 5.069}, "minus_measured": {"volume": -0.04, "a": -0.004, "c": -0.009}, "volume_above_measured_percent": -0.3, "vCPU_hours": 0.69, "longest_run": "r²SCANh single point with band energies (23 atoms, 36 k-points, bands at 4 k-points): 70 s on 16 vCPUs (AMD EPYC)"}]}}